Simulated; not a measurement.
{"formula": "InGaO3", "space_group": "P6_3/mmc", "property": "cell", "units": {"volume": "Å³ per atom", "a": "Å", "c": "Å"}, "notes": ["The measured volume is a single paper's, mostly at room temperature, and other papers' can differ from it by 1 or 2%.", "A calculated cell leaves out zero-point and thermal expansion, unless its method names them.", "The starting structure is a measured one from the Crystallography Open Database, with 10 atoms in the primitive cell.", "A method without structure_from relaxed the crystal itself. Its time sums all of its runs on this crystal, with any search of magnetic orders. A method with structure_from starts from that ground state, whose runs its time leaves out, and so does one with relaxed_again_from, which then relaxes the crystal by its own method. Runs on elements and free atoms, which many crystals share, are mostly left out too. Machines differ, so like runs' times can differ severalfold. K-points are counted before symmetry."], "measured": [{"quantity": "volume", "value": 11.42, "conditions": "at an unlisted temperature", "source": "Shannon and Prewitt, Journal of Inorganic and Nuclear Chemistry 30, 1389, 1968; COD 4031807"}, {"quantity": "a", "value": 3.31, "conditions": "at an unlisted temperature", "source": "Shannon and Prewitt, Journal of Inorganic and Nuclear Chemistry 30, 1389, 1968; COD 4031807"}, {"quantity": "c", "value": 12.039, "conditions": "at an unlisted temperature", "source": "Shannon and Prewitt, Journal of Inorganic and Nuclear Chemistry 30, 1389, 1968; COD 4031807"}], "calculated": {"the local density approximation": [{"method": "LDA", "program": "our DFT code", "values": {"volume": 11.2, "a": 3.292, "c": 11.932}, "minus_measured": {"volume": -0.22, "a": -0.018, "c": -0.107}, "volume_above_measured_percent": -1.9, "vCPU_hours": 0.029, "longest_run": "Our DFT code, LDA single point (10 atoms, 98 k-points, spin-polarised): 6 s on 4 vCPUs (AMD EPYC)"}], "GGAs": [{"method": "AM05", "program": "VASP 6.6.1", "values": {"volume": 11.59, "a": 3.329, "c": 12.075}, "minus_measured": {"volume": 0.17, "a": 0.019, "c": 0.036}, "volume_above_measured_percent": 1.4}, {"method": "BLYP", "program": "our DFT code", "values": {"volume": 12.33, "a": 3.394, "c": 12.354}, "minus_measured": {"volume": 0.91, "a": 0.084, "c": 0.315}, "volume_above_measured_percent": 7.9, "vCPU_hours": 0.033, "longest_run": "Our DFT code, BLYP relaxation (10 atoms, 98 k-points, 6 steps): 7 s on 4 vCPUs (AMD EPYC)"}, {"method": "PBE", "program": "VASP 6.6.1", "values": {"volume": 11.98, "a": 3.366, "c": 12.212}, "minus_measured": {"volume": 0.56, "a": 0.056, "c": 0.173}, "volume_above_measured_percent": 4.9}, {"method": "PBE", "program": "our DFT code", "values": {"volume": 11.97, "a": 3.365, "c": 12.209}, "minus_measured": {"volume": 0.55, "a": 0.055, "c": 0.17}, "volume_above_measured_percent": 4.8, "vCPU_hours": 0.027, "longest_run": "Our DFT code, PBE relaxation (10 atoms, 98 k-points, 6 steps): 6 s on 4 vCPUs (AMD EPYC)"}, {"method": "PBEsol", "program": "our DFT code", "values": {"volume": 11.55, "a": 3.326, "c": 12.05}, "minus_measured": {"volume": 0.13, "a": 0.016, "c": 0.011}, "volume_above_measured_percent": 1.1, "vCPU_hours": 0.029, "longest_run": "Our DFT code, PBEsol single point (10 atoms, 98 k-points, spin-polarised): 6 s on 4 vCPUs (AMD EPYC)"}, {"method": "PBEsol", "program": "VASP 6.6.1", "values": {"volume": 11.57, "a": 3.328, "c": 12.059}, "minus_measured": {"volume": 0.15, "a": 0.018, "c": 0.02}, "volume_above_measured_percent": 1.3}, {"method": "revPBE", "program": "our DFT code", "values": {"volume": 12.2, "a": 3.385, "c": 12.296}, "minus_measured": {"volume": 0.78, "a": 0.075, "c": 0.257}, "volume_above_measured_percent": 6.8, "vCPU_hours": 0.033, "longest_run": "Our DFT code, revPBE relaxation (10 atoms, 98 k-points, 6 steps): 7 s on 4 vCPUs (AMD EPYC)"}, {"method": "RPBE", "program": "our DFT code", "values": {"volume": 12.29, "a": 3.393, "c": 12.33}, "minus_measured": {"volume": 0.87, "a": 0.083, "c": 0.291}, "volume_above_measured_percent": 7.6, "vCPU_hours": 0.032, "longest_run": "Our DFT code, RPBE relaxation (10 atoms, 98 k-points, 6 steps): 7 s on 4 vCPUs (AMD EPYC)"}], "GGAs with dispersion forces": [{"method": "BEEF-vdW", "program": "VASP 6.6.1", "values": {"volume": 12.1, "a": 3.376, "c": 12.262}, "minus_measured": {"volume": 0.68, "a": 0.066, "c": 0.223}, "volume_above_measured_percent": 5.9}, {"method": "optB86b-vdW", "program": "VASP 6.6.1", "values": {"volume": 11.75, "a": 3.343, "c": 12.136}, "minus_measured": {"volume": 0.33, "a": 0.033, "c": 0.097}, "volume_above_measured_percent": 2.8}, {"method": "optB88-vdW", "program": "VASP 6.6.1", "values": {"volume": 11.86, "a": 3.354, "c": 12.18}, "minus_measured": {"volume": 0.44, "a": 0.044, "c": 0.141}, "volume_above_measured_percent": 3.9}, {"method": "PBE+D3", "program": "our DFT code", "values": {"volume": 11.77, "a": 3.346, "c": 12.139}, "minus_measured": {"volume": 0.35, "a": 0.036, "c": 0.1}, "volume_above_measured_percent": 3.1, "vCPU_hours": 0.032, "longest_run": "Our DFT code, PBE+D3 relaxation (10 atoms, 98 k-points, 5 steps): 7 s on 4 vCPUs (AMD EPYC)"}, {"method": "rev-vdW-DF2", "program": "VASP 6.6.1", "values": {"volume": 11.78, "a": 3.346, "c": 12.147}, "minus_measured": {"volume": 0.36, "a": 0.036, "c": 0.108}, "volume_above_measured_percent": 3.1}, {"method": "revPBE+D3", "program": "our DFT code", "values": {"volume": 11.8, "a": 3.347, "c": 12.163}, "minus_measured": {"volume": 0.38, "a": 0.037, "c": 0.124}, "volume_above_measured_percent": 3.3, "vCPU_hours": 0.032, "longest_run": "Our DFT code, revPBE+D3 relaxation (10 atoms, 98 k-points, 5 steps): 7 s on 4 vCPUs (AMD EPYC)"}, {"method": "rVV10", "program": "VASP 6.6.1", "values": {"volume": 12.13, "a": 3.381, "c": 12.255}, "minus_measured": {"volume": 0.71, "a": 0.071, "c": 0.216}, "volume_above_measured_percent": 6.2}, {"method": "vdW-DF-cx", "program": "VASP 6.6.1", "values": {"volume": 11.64, "a": 3.333, "c": 12.096}, "minus_measured": {"volume": 0.22, "a": 0.023, "c": 0.057}, "volume_above_measured_percent": 1.9}, {"method": "vdW-DF2", "program": "VASP 6.6.1", "values": {"volume": 12.61, "a": 3.421, "c": 12.442}, "minus_measured": {"volume": 1.19, "a": 0.111, "c": 0.403}, "volume_above_measured_percent": 10.4}, {"method": "vdW-DF3-opt2", "program": "VASP 6.6.1", "values": {"volume": 11.73, "a": 3.342, "c": 12.128}, "minus_measured": {"volume": 0.31, "a": 0.032, "c": 0.089}, "volume_above_measured_percent": 2.7}], "meta-GGAs": [{"method": "LAK", "program": "VASP 6.6.1", "values": {"volume": 11.83, "a": 3.355, "c": 12.133}, "minus_measured": {"volume": 0.41, "a": 0.045, "c": 0.094}, "volume_above_measured_percent": 3.6}, {"method": "MS2", "program": "VASP 6.6.1", "values": {"volume": 11.55, "a": 3.326, "c": 12.061}, "minus_measured": {"volume": 0.13, "a": 0.016, "c": 0.022}, "volume_above_measured_percent": 1.2}, {"method": "revTPSS", "program": "VASP 6.6.1", "values": {"volume": 11.72, "a": 3.346, "c": 12.082}, "minus_measured": {"volume": 0.3, "a": 0.036, "c": 0.043}, "volume_above_measured_percent": 2.6}, {"method": "r²SCAN", "program": "our DFT code", "values": {"volume": 11.5, "a": 3.321, "c": 12.045}, "minus_measured": {"volume": 0.08, "a": 0.011, "c": 0.006}, "volume_above_measured_percent": 0.7, "vCPU_hours": 0.041, "longest_run": "Our DFT code, r²SCAN single point with band energies (10 atoms, 98 k-points, bands at 8 k-points): 11 s on 4 vCPUs (AMD EPYC 7R43)"}, {"method": "r²SCAN", "program": "VASP 6.6.1", "values": {"volume": 11.54, "a": 3.324, "c": 12.059}, "minus_measured": {"volume": 0.12, "a": 0.014, "c": 0.02}, "volume_above_measured_percent": 1.0}, {"method": "r²SCAN", "program": "ABINIT 10.8.3", "values": {"volume": 11.51, "a": 3.321, "c": 12.047}, "minus_measured": {"volume": 0.09, "a": 0.011, "c": 0.008}, "volume_above_measured_percent": 0.7}, {"method": "r²SCAN+D3", "program": "our DFT code", "values": {"volume": 11.42, "a": 3.313, "c": 12.014}, "minus_measured": {"volume": 0.0, "a": 0.003, "c": -0.025}, "volume_above_measured_percent": 0.0, "vCPU_hours": 0.047, "longest_run": "Our DFT code, r²SCAN+D3 single point (10 atoms, 98 k-points, spin-polarised): 12 s on 4 vCPUs (AMD EPYC)"}, {"method": "r²SCAN+D4", "program": "our DFT code", "values": {"volume": 11.42, "a": 3.313, "c": 12.014}, "minus_measured": {"volume": 0.0, "a": 0.003, "c": -0.025}, "volume_above_measured_percent": 0.0, "vCPU_hours": 0.042, "longest_run": "Our DFT code, r²SCAN+D4 single point with band energies (10 atoms, 98 k-points, bands at 70 k-points): 9 s on 4 vCPUs (AMD EPYC)"}, {"method": "r²SCAN+rVV10", "program": "our DFT code", "values": {"volume": 11.42, "a": 3.313, "c": 12.013}, "minus_measured": {"volume": 0.0, "a": 0.003, "c": -0.026}, "volume_above_measured_percent": 0.0, "vCPU_hours": 0.043, "longest_run": "Our DFT code, r²SCAN+rVV10 single point (10 atoms, 98 k-points, spin-polarised): 9 s on 4 vCPUs (AMD EPYC)"}, {"method": "SCAN", "program": "VASP 6.6.1", "values": {"volume": 11.48, "a": 3.319, "c": 12.031}, "minus_measured": {"volume": 0.06, "a": 0.009, "c": -0.008}, "volume_above_measured_percent": 0.5}], "hybrid functionals": [{"method": "B3LYP", "program": "our DFT code", "values": {"volume": 11.79, "a": 3.344, "c": 12.173}, "minus_measured": {"volume": 0.37, "a": 0.034, "c": 0.134}, "volume_above_measured_percent": 3.2, "vCPU_hours": 0.19, "longest_run": "Our DFT code, B3LYP relaxation (10 atoms, 72 k-points, 5 steps): 20 s on 16 vCPUs (AMD EPYC)"}, {"method": "HSE06", "program": "our DFT code", "values": {"volume": 11.48, "a": 3.317, "c": 12.045}, "minus_measured": {"volume": 0.06, "a": 0.007, "c": 0.006}, "volume_above_measured_percent": 0.5, "vCPU_hours": 0.19, "longest_run": "Our DFT code, HSE06 relaxation (10 atoms, 72 k-points, 5 steps): 16 s on 16 vCPUs (AMD EPYC)"}, {"method": "HSE06", "program": "VASP 6.6.1", "values": {"volume": 11.5, "a": 3.32, "c": 12.044}, "minus_measured": {"volume": 0.08, "a": 0.01, "c": 0.005}, "volume_above_measured_percent": 0.7}, {"method": "HSE06+D3", "program": "our DFT code", "values": {"volume": 11.26, "a": 3.297, "c": 11.964}, "minus_measured": {"volume": -0.16, "a": -0.013, "c": -0.075}, "volume_above_measured_percent": -1.4, "vCPU_hours": 0.18, "longest_run": "Our DFT code, HSE06+D3 relaxation (10 atoms, 72 k-points, 5 steps): 16 s on 16 vCPUs (AMD EPYC)"}, {"method": "HSEsol", "program": "our DFT code", "values": {"volume": 11.21, "a": 3.292, "c": 11.94}, "minus_measured": {"volume": -0.21, "a": -0.018, "c": -0.099}, "volume_above_measured_percent": -1.9, "vCPU_hours": 0.63, "longest_run": "Our DFT code, HSEsol relaxation (10 atoms, 72 k-points, 5 steps): 97 s on 16 vCPUs (AMD EPYC)"}, {"method": "PBE0", "program": "our DFT code", "values": {"volume": 11.47, "a": 3.316, "c": 12.043}, "minus_measured": {"volume": 0.05, "a": 0.006, "c": 0.004}, "volume_above_measured_percent": 0.4, "vCPU_hours": 0.2, "longest_run": "Our DFT code, PBE0 relaxation (10 atoms, 72 k-points, 5 steps): 22 s on 16 vCPUs (AMD EPYC)"}, {"method": "r²SCAN0", "program": "our DFT code", "values": {"volume": 11.24, "a": 3.294, "c": 11.957}, "minus_measured": {"volume": -0.18, "a": -0.016, "c": -0.082}, "volume_above_measured_percent": -1.6, "vCPU_hours": 0.29, "longest_run": "Our DFT code, r²SCAN0 relaxation (10 atoms, 72 k-points, 5 steps): 28 s on 16 vCPUs (AMD EPYC)"}, {"method": "r²SCANh", "program": "our DFT code", "values": {"volume": 11.39, "a": 3.31, "c": 12.007}, "minus_measured": {"volume": -0.03, "a": 0.0, "c": -0.032}, "volume_above_measured_percent": -0.3, "vCPU_hours": 0.21, "longest_run": "Our DFT code, r²SCANh relaxation (10 atoms, 72 k-points, 5 steps): 26 s on 16 vCPUs (Intel Xeon)"}]}, "without_a_value": [{"methods": ["r²SCAN-L in VASP"], "why": "Our set-up doesn't run it."}, {"methods": ["OFR2 in VASP"], "why": "Our set-up doesn't run it."}]}